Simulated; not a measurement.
{"formula": "Mg3Sb2", "space_group": "P-3m1", "property": "cell", "units": {"volume": "Å³ per atom", "a": "Å", "c": "Å"}, "notes": ["The measured volume is a single paper's, mostly at room temperature, and other papers' can differ from it by 1 or 2%.", "A calculated cell leaves out zero-point and thermal expansion, unless its method names them.", "The starting structure is a measured one from the Crystallography Open Database, with 5 atoms in the primitive cell.", "A method without structure_from relaxed the crystal itself. Its time sums all of its runs on this crystal, with any search of magnetic orders. A method with structure_from starts from that ground state, whose runs its time leaves out, and so does one with relaxed_again_from, which then relaxes the crystal by its own method. Runs on elements and free atoms, which many crystals share, are mostly left out too. Machines differ, so like runs' times can differ severalfold. K-points are counted before symmetry."], "measured": [{"quantity": "volume", "value": 26.18, "conditions": "at an unlisted temperature", "source": "Zeitschrift für Physikalische Chemie, Abteilung B: Chemie der Elementarprozesse, Aufbau der Materie 21, 138, 1933; COD 1539534", "remark": "Cells that old were often given in kX units, and so may be 0.2% too short."}, {"quantity": "a", "value": 4.573, "conditions": "at an unlisted temperature", "source": "Zeitschrift für Physikalische Chemie, Abteilung B: Chemie der Elementarprozesse, Aufbau der Materie 21, 138, 1933; COD 1539534"}, {"quantity": "c", "value": 7.229, "conditions": "at an unlisted temperature", "source": "Zeitschrift für Physikalische Chemie, Abteilung B: Chemie der Elementarprozesse, Aufbau der Materie 21, 138, 1933; COD 1539534"}], "calculated": {"learned potentials": [{"method": "MACE-MPA-0 (a learned potential that was trained on PBE), at its own relaxed structure and not DFT's", "program": "UPET 0.3.1; MACE 0.3.16; ASE 3.30", "calculation": "a look by learned potentials", "values": {"volume": 26.96}, "minus_measured": {"volume": 0.78}, "vCPU_hours": 0.39, "longest_run": "The learned potentials MACE-MPA-0, PET-MAD, PET-OMat and PET-OMATPES, relaxation in each (32 atoms): 68 s on 4 vCPUs (AMD EPYC)", "time_is_shared_with": ["PET-MAD", "PET-OMATPES", "PET-OMat"]}, {"method": "PET-MAD (a learned potential that was trained on r²SCAN), at its own relaxed structure and not DFT's", "program": "UPET 0.3.1; MACE 0.3.16; ASE 3.30", "calculation": "a look by learned potentials", "values": {"volume": 26.1}, "minus_measured": {"volume": -0.08}, "vCPU_hours": 0.39, "longest_run": "The learned potentials MACE-MPA-0, PET-MAD, PET-OMat and PET-OMATPES, relaxation in each (32 atoms): 68 s on 4 vCPUs (AMD EPYC)", "time_is_shared_with": ["PET-OMATPES", "PET-OMat", "MACE-MPA-0"]}, {"method": "PET-OMat (a learned potential that was trained on PBE), at its own relaxed structure and not DFT's", "program": "UPET 0.3.1; MACE 0.3.16; ASE 3.30", "calculation": "a look by learned potentials", "values": {"volume": 26.54}, "minus_measured": {"volume": 0.36}, "vCPU_hours": 0.39, "longest_run": "The learned potentials MACE-MPA-0, PET-MAD, PET-OMat and PET-OMATPES, relaxation in each (32 atoms): 68 s on 4 vCPUs (AMD EPYC)", "time_is_shared_with": ["PET-MAD", "PET-OMATPES", "MACE-MPA-0"]}, {"method": "PET-OMATPES (a learned potential that was trained on r²SCAN), at its own relaxed structure and not DFT's", "program": "UPET 0.3.1; MACE 0.3.16; ASE 3.30", "calculation": "a look by learned potentials", "values": {"volume": 26.21}, "minus_measured": {"volume": 0.03}, "vCPU_hours": 0.39, "longest_run": "The learned potentials MACE-MPA-0, PET-MAD, PET-OMat and PET-OMATPES, relaxation in each (32 atoms): 68 s on 4 vCPUs (AMD EPYC)", "time_is_shared_with": ["PET-MAD", "PET-OMat", "MACE-MPA-0"]}], "the local density approximation": [{"method": "LDA", "program": "our DFT code", "values": {"volume": 24.94, "a": 4.5, "c": 7.11}, "minus_measured": {"volume": -1.24, "a": -0.073, "c": -0.119}, "volume_above_measured_percent": -4.8, "vCPU_hours": 0.033, "longest_run": "Our DFT code, LDA single point with band energies (5 atoms, 240 k-points, bands at 140 k-points): 9 s on 4 vCPUs (Intel Xeon)"}], "GGAs": [{"method": "AM05", "program": "VASP 6.6.1", "values": {"volume": 25.83, "a": 4.556, "c": 7.186}, "minus_measured": {"volume": -0.35, "a": -0.017, "c": -0.043}, "volume_above_measured_percent": -1.4}, {"method": "BLYP", "program": "our DFT code", "values": {"volume": 27.77, "a": 4.646, "c": 7.43}, "minus_measured": {"volume": 1.59, "a": 0.073, "c": 0.201}, "volume_above_measured_percent": 6.1, "vCPU_hours": 0.033, "longest_run": "Our DFT code, BLYP relaxation (5 atoms, 196 k-points, 5 steps): 7 s on 4 vCPUs (AMD EPYC)"}, {"method": "PBE", "program": "VASP 6.6.1", "values": {"volume": 26.62, "a": 4.596, "c": 7.274}, "minus_measured": {"volume": 0.44, "a": 0.023, "c": 0.045}, "volume_above_measured_percent": 1.6}, {"method": "PBE", "program": "our DFT code", "values": {"volume": 26.6, "a": 4.597, "c": 7.267}, "minus_measured": {"volume": 0.42, "a": 0.024, "c": 0.038}, "volume_above_measured_percent": 1.6, "vCPU_hours": 0.036, "longest_run": "Our DFT code, PBE relaxation (5 atoms, 196 k-points, 5 steps): 11 s on 4 vCPUs (Intel Xeon)"}, {"method": "PBEsol", "program": "our DFT code", "values": {"volume": 25.75, "a": 4.552, "c": 7.177}, "minus_measured": {"volume": -0.43, "a": -0.021, "c": -0.052}, "volume_above_measured_percent": -1.6, "vCPU_hours": 0.037, "longest_run": "Our DFT code, PBEsol relaxation (5 atoms, 196 k-points, 4 steps): 9 s on 4 vCPUs (Intel Xeon)"}, {"method": "PBEsol", "program": "VASP 6.6.1", "values": {"volume": 25.75, "a": 4.548, "c": 7.187}, "minus_measured": {"volume": -0.43, "a": -0.025, "c": -0.042}, "volume_above_measured_percent": -1.6}, {"method": "revPBE", "program": "our DFT code", "values": {"volume": 27.21, "a": 4.633, "c": 7.32}, "minus_measured": {"volume": 1.03, "a": 0.06, "c": 0.091}, "volume_above_measured_percent": 3.9, "vCPU_hours": 0.046, "longest_run": "Our DFT code, revPBE relaxation (5 atoms, 196 k-points, 5 steps): 12 s on 4 vCPUs (Intel Xeon)"}, {"method": "RPBE", "program": "our DFT code", "values": {"volume": 27.38, "a": 4.642, "c": 7.336}, "minus_measured": {"volume": 1.2, "a": 0.069, "c": 0.107}, "volume_above_measured_percent": 4.6, "vCPU_hours": 0.039, "longest_run": "Our DFT code, RPBE relaxation (5 atoms, 196 k-points, 5 steps): 12 s on 4 vCPUs (Intel Xeon)"}], "GGAs with dispersion forces": [{"method": "BEEF-vdW", "program": "VASP 6.6.1", "values": {"volume": 27.11, "a": 4.619, "c": 7.337}, "minus_measured": {"volume": 0.93, "a": 0.046, "c": 0.108}, "volume_above_measured_percent": 3.5}, {"method": "optB86b-vdW", "program": "VASP 6.6.1", "values": {"volume": 26.13, "a": 4.565, "c": 7.238}, "minus_measured": {"volume": -0.05, "a": -0.008, "c": 0.009}, "volume_above_measured_percent": -0.2}, {"method": "optB88-vdW", "program": "VASP 6.6.1", "values": {"volume": 26.41, "a": 4.581, "c": 7.264}, "minus_measured": {"volume": 0.23, "a": 0.008, "c": 0.035}, "volume_above_measured_percent": 0.9}, {"method": "PBE+D3", "program": "our DFT code", "values": {"volume": 25.27, "a": 4.522, "c": 7.137}, "minus_measured": {"volume": -0.91, "a": -0.051, "c": -0.092}, "volume_above_measured_percent": -3.5, "vCPU_hours": 0.031, "longest_run": "Our DFT code, PBE+D3 relaxation (5 atoms, 196 k-points, 5 steps): 7 s on 4 vCPUs (AMD EPYC)"}, {"method": "rev-vdW-DF2", "program": "VASP 6.6.1", "values": {"volume": 26.25, "a": 4.57, "c": 7.255}, "minus_measured": {"volume": 0.07, "a": -0.003, "c": 0.026}, "volume_above_measured_percent": 0.2}, {"method": "revPBE+D3", "program": "our DFT code", "values": {"volume": 24.69, "a": 4.487, "c": 7.08}, "minus_measured": {"volume": -1.49, "a": -0.086, "c": -0.149}, "volume_above_measured_percent": -5.7, "vCPU_hours": 0.041, "longest_run": "Our DFT code, revPBE+D3 relaxation (5 atoms, 196 k-points, 6 steps): 13 s on 4 vCPUs (Intel Xeon)"}, {"method": "rVV10", "program": "VASP 6.6.1", "values": {"volume": 26.98, "a": 4.614, "c": 7.319}, "minus_measured": {"volume": 0.8, "a": 0.041, "c": 0.09}, "volume_above_measured_percent": 3.1}, {"method": "vdW-DF-cx", "program": "VASP 6.6.1", "values": {"volume": 26.06, "a": 4.563, "c": 7.226}, "minus_measured": {"volume": -0.12, "a": -0.01, "c": -0.003}, "volume_above_measured_percent": -0.5}, {"method": "vdW-DF2", "program": "VASP 6.6.1", "values": {"volume": 28.44, "a": 4.678, "c": 7.505}, "minus_measured": {"volume": 2.26, "a": 0.105, "c": 0.276}, "volume_above_measured_percent": 8.6}, {"method": "vdW-DF3-opt2", "program": "VASP 6.6.1", "values": {"volume": 26.11, "a": 4.563, "c": 7.243}, "minus_measured": {"volume": -0.07, "a": -0.01, "c": 0.014}, "volume_above_measured_percent": -0.3}], "meta-GGAs": [{"method": "LAK", "program": "VASP 6.6.1", "values": {"volume": 26.9, "a": 4.611, "c": 7.305}, "minus_measured": {"volume": 0.72, "a": 0.038, "c": 0.076}, "volume_above_measured_percent": 2.7}, {"method": "MS2", "program": "VASP 6.6.1", "values": {"volume": 25.94, "a": 4.558, "c": 7.211}, "minus_measured": {"volume": -0.24, "a": -0.015, "c": -0.018}, "volume_above_measured_percent": -0.9}, {"method": "OFR2", "program": "VASP 6.6.1", "values": {"volume": 25.49, "a": 4.529, "c": 7.175}, "minus_measured": {"volume": -0.69, "a": -0.044, "c": -0.054}, "volume_above_measured_percent": -2.6}, {"method": "revTPSS", "program": "VASP 6.6.1", "values": {"volume": 26.03, "a": 4.564, "c": 7.216}, "minus_measured": {"volume": -0.15, "a": -0.009, "c": -0.013}, "volume_above_measured_percent": -0.6}, {"method": "r²SCAN", "program": "our DFT code", "values": {"volume": 26.17, "a": 4.567, "c": 7.245}, "minus_measured": {"volume": -0.01, "a": -0.006, "c": 0.016}, "volume_above_measured_percent": 0.0, "vCPU_hours": 0.039, "longest_run": "Our DFT code, r²SCAN single point with band energies (5 atoms, 240 k-points, bands at 118 k-points): 7 s on 4 vCPUs (AMD EPYC)"}, {"method": "r²SCAN", "program": "VASP 6.6.1", "values": {"volume": 26.09, "a": 4.56, "c": 7.244}, "minus_measured": {"volume": -0.09, "a": -0.013, "c": 0.015}, "volume_above_measured_percent": -0.4}, {"method": "r²SCAN", "program": "ABINIT 10.8.3", "values": {"volume": 26.23, "a": 4.568, "c": 7.258}, "minus_measured": {"volume": 0.05, "a": -0.005, "c": 0.029}, "volume_above_measured_percent": 0.2}, {"method": "r²SCAN+D3", "program": "our DFT code", "values": {"volume": 25.61, "a": 4.536, "c": 7.184}, "minus_measured": {"volume": -0.57, "a": -0.037, "c": -0.045}, "volume_above_measured_percent": -2.2, "vCPU_hours": 0.042, "longest_run": "Our DFT code, r²SCAN+D3 relaxation (5 atoms, 196 k-points, 5 steps): 11 s on 4 vCPUs (AMD EPYC)"}, {"method": "r²SCAN+D4", "program": "our DFT code", "values": {"volume": 25.87, "a": 4.551, "c": 7.211}, "minus_measured": {"volume": -0.31, "a": -0.022, "c": -0.018}, "volume_above_measured_percent": -1.2, "vCPU_hours": 0.044, "longest_run": "Our DFT code, r²SCAN+D4 relaxation (5 atoms, 196 k-points, 5 steps): 11 s on 4 vCPUs (AMD EPYC)"}, {"method": "r²SCAN+rVV10", "program": "our DFT code", "values": {"volume": 25.92, "a": 4.554, "c": 7.216}, "minus_measured": {"volume": -0.26, "a": -0.019, "c": -0.013}, "volume_above_measured_percent": -1.0, "vCPU_hours": 0.039, "longest_run": "Our DFT code, r²SCAN+rVV10 single point with band energies (5 atoms, 240 k-points, bands at 118 k-points): 7 s on 4 vCPUs (AMD EPYC)"}, {"method": "r²SCAN-L", "program": "VASP 6.6.1", "values": {"volume": 25.78, "a": 4.543, "c": 7.213}, "minus_measured": {"volume": -0.4, "a": -0.03, "c": -0.016}, "volume_above_measured_percent": -1.5}, {"method": "SCAN", "program": "VASP 6.6.1", "values": {"volume": 25.91, "a": 4.552, "c": 7.221}, "minus_measured": {"volume": -0.27, "a": -0.021, "c": -0.008}, "volume_above_measured_percent": -1.0}], "hybrid functionals": [{"method": "B3LYP", "program": "our DFT code", "values": {"volume": 26.98, "a": 4.607, "c": 7.339}, "minus_measured": {"volume": 0.8, "a": 0.034, "c": 0.11}, "volume_above_measured_percent": 3.1, "vCPU_hours": 0.36, "longest_run": "Our DFT code, B3LYP relaxation (5 atoms, 75 k-points, 4 steps): 41 s on 16 vCPUs (AMD EPYC)"}, {"method": "HSE06", "program": "our DFT code", "values": {"volume": 26.13, "a": 4.571, "c": 7.22}, "minus_measured": {"volume": -0.05, "a": -0.002, "c": -0.009}, "volume_above_measured_percent": -0.2, "vCPU_hours": 0.19, "longest_run": "Our DFT code, HSE06 relaxation (5 atoms, 75 k-points, 3 steps): 14 s on 16 vCPUs (AMD EPYC)"}, {"method": "HSE06", "program": "VASP 6.6.1", "values": {"volume": 26.06, "a": 4.568, "c": 7.211}, "minus_measured": {"volume": -0.12, "a": -0.005, "c": -0.018}, "volume_above_measured_percent": -0.5}, {"method": "HSE06+D3", "program": "our DFT code", "values": {"volume": 24.5, "a": 4.478, "c": 7.052}, "minus_measured": {"volume": -1.68, "a": -0.095, "c": -0.177}, "volume_above_measured_percent": -6.4, "vCPU_hours": 0.4, "longest_run": "Our DFT code, HSE06+D3 relaxation (5 atoms, 75 k-points, 6 steps): 55 s on 16 vCPUs (AMD EPYC)"}, {"method": "HSEsol", "program": "our DFT code", "values": {"volume": 25.57, "a": 4.54, "c": 7.161}, "minus_measured": {"volume": -0.61, "a": -0.033, "c": -0.068}, "volume_above_measured_percent": -2.3, "vCPU_hours": 0.47, "longest_run": "Our DFT code, HSEsol relaxation (5 atoms, 75 k-points, 4 steps): 67 s on 16 vCPUs (AMD EPYC)"}, {"method": "PBE0", "program": "our DFT code", "values": {"volume": 26.07, "a": 4.567, "c": 7.214}, "minus_measured": {"volume": -0.11, "a": -0.006, "c": -0.015}, "volume_above_measured_percent": -0.4, "vCPU_hours": 0.29, "longest_run": "Our DFT code, PBE0 relaxation (5 atoms, 75 k-points, 4 steps): 27 s on 16 vCPUs (AMD EPYC)"}, {"method": "r²SCAN0", "program": "our DFT code", "values": {"volume": 25.89, "a": 4.556, "c": 7.201}, "minus_measured": {"volume": -0.29, "a": -0.017, "c": -0.028}, "volume_above_measured_percent": -1.1, "vCPU_hours": 0.39, "longest_run": "Our DFT code, r²SCAN0 relaxation (5 atoms, 75 k-points, 4 steps): 50 s on 16 vCPUs (AMD EPYC)"}, {"method": "r²SCANh", "program": "our DFT code", "values": {"volume": 26.07, "a": 4.565, "c": 7.224}, "minus_measured": {"volume": -0.11, "a": -0.008, "c": -0.005}, "volume_above_measured_percent": -0.4, "vCPU_hours": 0.51, "longest_run": "Our DFT code, r²SCANh relaxation (5 atoms, 75 k-points, 4 steps): 72 s on 16 vCPUs (AMD EPYC)"}]}}